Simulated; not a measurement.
{"formula": "SnCl2", "space_group": "Pnma", "property": "formation and cohesive energy", "units": {"formation energy": "eV per atom", "cohesive energy": "eV per atom"}, "notes": ["A measured enthalpy of formation is usually for about 298 K, and from the elements in their standard states. It includes zero-point motion and the heat that the compound and its elements take up from 0 K, which a calculated formation energy leaves out.", "The measured volume is a single paper's, mostly at room temperature, and other papers' can differ from it by 1 or 2%.", "The starting structure is a measured one from the Crystallography Open Database, with 12 atoms in the primitive cell.", "A method without structure_from relaxed the crystal itself. Its time sums all of its runs on this crystal, with any search of magnetic orders. A method with structure_from starts from that ground state, whose runs its time leaves out, and so does one with relaxed_again_from, which then relaxes the crystal by its own method. Runs on elements and free atoms, which many crystals share, are mostly left out too. Machines differ, so like runs' times can differ severalfold. K-points are counted before symmetry."], "caution": "Some of these results are doubtful; see the notes after them.", "measured": [{"quantity": "enthalpy of formation", "value": -1.123, "conditions": "at 298 K, taken here to be of the form with space group Pnma", "source": "quoted by Wikipedia"}, {"quantity": "cohesive energy", "value": 3.0, "conditions": "as an enthalpy, which we made from the first enthalpy of formation above and the elements' measured enthalpies of atomisation at 298 K", "source": "for the elements, Cox et al., CODATA Key Values for Thermodynamics, 1989", "remark": "Vibrations, and the free atoms' spin–orbit coupling, usually put such a value below the cohesive energy that is calculated without them, most of all with light or with heavy elements."}], "calculated": {"learned potentials": [{"method": "MACE-MPA-0 (a learned potential that was trained on PBE), at its own relaxed structure and not DFT's", "program": "UPET 0.3.1; MACE 0.3.16; ASE 3.30", "values": {"formation energy": -1.0}, "minus_measured": {"formation energy": 0.123}, "vCPU_hours": 0.57, "longest_run": "The learned potentials MACE-MPA-0, PET-MAD, PET-OMat and PET-OMATPES, relaxation in each (20 atoms): 76 s on 4 vCPUs (AMD EPYC)", "time_is_shared_with": ["PET-MAD", "PET-OMATPES", "PET-OMat"]}, {"method": "PET-MAD (a learned potential that was trained on r²SCAN), at its own relaxed structure and not DFT's", "program": "UPET 0.3.1; MACE 0.3.16; ASE 3.30", "values": {"formation energy": -1.148}, "minus_measured": {"formation energy": -0.025}, "vCPU_hours": 0.57, "longest_run": "The learned potentials MACE-MPA-0, PET-MAD, PET-OMat and PET-OMATPES, relaxation in each (20 atoms): 76 s on 4 vCPUs (AMD EPYC)", "time_is_shared_with": ["PET-OMATPES", "PET-OMat", "MACE-MPA-0"]}, {"method": "PET-OMat (a learned potential that was trained on PBE), at its own relaxed structure and not DFT's", "program": "UPET 0.3.1; MACE 0.3.16; ASE 3.30", "values": {"formation energy": -1.005}, "minus_measured": {"formation energy": 0.118}, "vCPU_hours": 0.57, "longest_run": "The learned potentials MACE-MPA-0, PET-MAD, PET-OMat and PET-OMATPES, relaxation in each (20 atoms): 76 s on 4 vCPUs (AMD EPYC)", "time_is_shared_with": ["PET-MAD", "PET-OMATPES", "MACE-MPA-0"]}, {"method": "PET-OMATPES (a learned potential that was trained on r²SCAN), at its own relaxed structure and not DFT's", "program": "UPET 0.3.1; MACE 0.3.16; ASE 3.30", "values": {"formation energy": -1.124}, "minus_measured": {"formation energy": -0.001}, "vCPU_hours": 0.57, "longest_run": "The learned potentials MACE-MPA-0, PET-MAD, PET-OMat and PET-OMATPES, relaxation in each (20 atoms): 76 s on 4 vCPUs (AMD EPYC)", "time_is_shared_with": ["PET-MAD", "PET-OMat", "MACE-MPA-0"]}], "the local density approximation": [{"method": "LDA", "program": "our DFT code", "notes": ["Its PAW files were made for PBE, and in tests two programs' LDA formation energies typically differed by 0.01 eV per atom, and by 0.02 in oxides."], "values": {"formation energy": -1.194}, "minus_measured": {"formation energy": -0.071}, "volume_above_measured_percent": -9.9, "vCPU_hours": 0.13, "longest_run": "Our DFT code, LDA relaxation (12 atoms, 36 k-points, 9 steps): 31 s on 4 vCPUs (AMD EPYC)"}], "GGAs": [{"method": "BLYP", "program": "our DFT code", "caution": "Some of these results are doubtful; see the notes after them.", "values": {"formation energy": -1.073}, "minus_measured": {"formation energy": 0.05}, "volume_above_measured_percent": 101.4, "vCPU_hours": 0.39, "longest_run": "Our DFT code, BLYP relaxation, unconverged (12 atoms, 36 k-points, 30 steps): 3.2 min on 4 vCPUs (Intel Xeon)"}, {"method": "PBE", "program": "VASP 6.6.1", "values": {"formation energy": -1.038}, "minus_measured": {"formation energy": 0.085}, "volume_above_measured_percent": 16.5}, {"method": "PBE", "program": "our DFT code", "values": {"formation energy": -1.047}, "minus_measured": {"formation energy": 0.076}, "volume_above_measured_percent": 16.7, "vCPU_hours": 0.23, "longest_run": "Our DFT code, PBE relaxation (12 atoms, 36 k-points, 17 steps): 93 s on 4 vCPUs (Intel Xeon)"}, {"method": "PBEsol", "program": "our DFT code", "values": {"formation energy": -1.055}, "minus_measured": {"formation energy": 0.068}, "volume_above_measured_percent": -3.4, "vCPU_hours": 0.11, "longest_run": "Our DFT code, PBEsol relaxation (12 atoms, 36 k-points, 11 steps): 37 s on 4 vCPUs (AMD EPYC)"}, {"method": "PBEsol", "program": "VASP 6.6.1", "values": {"formation energy": -1.045}, "minus_measured": {"formation energy": 0.078}, "volume_above_measured_percent": -3.3}, {"method": "revPBE", "program": "our DFT code", "caution": "Some of these results are doubtful; see the notes after them.", "values": {"formation energy": -0.995}, "minus_measured": {"formation energy": 0.128}, "volume_above_measured_percent": 68.6, "vCPU_hours": 0.39, "longest_run": "Our DFT code, revPBE relaxation (12 atoms, 20 k-points, 24 steps): 2.5 min on 4 vCPUs (AMD EPYC)"}, {"method": "RPBE", "program": "our DFT code", "caution": "Some of these results are doubtful; see the notes after them.", "values": {"formation energy": -1.013}, "minus_measured": {"formation energy": 0.11}, "volume_above_measured_percent": 57.0, "vCPU_hours": 0.25, "longest_run": "Our DFT code, RPBE relaxation, unconverged (12 atoms, 36 k-points, 30 steps): 2.1 min on 4 vCPUs (AMD EPYC)"}], "GGAs with dispersion forces": [{"method": "BEEF-vdW", "program": "VASP 6.6.1", "values": {"formation energy": -1.181}, "minus_measured": {"formation energy": -0.058}, "volume_above_measured_percent": 17.2}, {"method": "optB86b-vdW", "program": "VASP 6.6.1", "values": {"formation energy": -1.219}, "minus_measured": {"formation energy": -0.096}, "volume_above_measured_percent": -2.3}, {"method": "optB88-vdW", "program": "VASP 6.6.1", "values": {"formation energy": -1.262}, "minus_measured": {"formation energy": -0.139}, "volume_above_measured_percent": -0.4}, {"method": "PBE+D3", "program": "our DFT code", "values": {"formation energy": -1.152}, "minus_measured": {"formation energy": -0.029}, "volume_above_measured_percent": -1.5, "vCPU_hours": 0.092, "longest_run": "Our DFT code, PBE+D3 relaxation (12 atoms, 36 k-points, 10 steps): 36 s on 4 vCPUs (AMD EPYC)"}, {"method": "rev-vdW-DF2", "program": "VASP 6.6.1", "values": {"formation energy": -1.196}, "minus_measured": {"formation energy": -0.073}, "volume_above_measured_percent": -1.5}, {"method": "revPBE+D3", "program": "our DFT code", "values": {"formation energy": -1.159}, "minus_measured": {"formation energy": -0.036}, "volume_above_measured_percent": -2.6, "vCPU_hours": 0.17, "longest_run": "Our DFT code, revPBE+D3 relaxation (12 atoms, 36 k-points, 10 steps): 33 s on 4 vCPUs (AMD EPYC)"}, {"method": "rVV10", "program": "VASP 6.6.1", "values": {"formation energy": -1.257}, "minus_measured": {"formation energy": -0.134}, "volume_above_measured_percent": -0.4}, {"method": "vdW-DF-cx", "program": "VASP 6.6.1", "values": {"formation energy": -1.157}, "minus_measured": {"formation energy": -0.034}, "volume_above_measured_percent": -4.2}, {"method": "vdW-DF2", "program": "VASP 6.6.1", "values": {"formation energy": -1.309}, "minus_measured": {"formation energy": -0.186}, "volume_above_measured_percent": 10.6}, {"method": "vdW-DF3-opt2", "program": "VASP 6.6.1", "values": {"formation energy": -1.217}, "minus_measured": {"formation energy": -0.094}, "volume_above_measured_percent": -2.9}, {"method": "BEEF-vdW, with its ensemble's spread", "program": "VASP 6.6.1", "relaxed_again_from": "r²SCAN+rVV10", "uncertainty_of_the_calculation": {"formation energy": 0.17}, "values": {"formation energy": -1.181}, "minus_measured": {"formation energy": -0.058}}], "meta-GGAs": [{"method": "LAK", "program": "VASP 6.6.1", "values": {"formation energy": -1.275}, "minus_measured": {"formation energy": -0.152}, "volume_above_measured_percent": 6.6}, {"method": "MS2", "program": "VASP 6.6.1", "values": {"formation energy": -1.019}, "minus_measured": {"formation energy": 0.104}, "volume_above_measured_percent": 2.2}, {"method": "r²SCAN", "program": "our DFT code", "values": {"formation energy": -1.143, "cohesive energy": 3.09}, "minus_measured": {"formation energy": -0.02, "cohesive energy": 0.09}, "volume_above_measured_percent": 5.2, "vCPU_hours": 0.28, "longest_run": "Our DFT code, r²SCAN relaxation (12 atoms, 36 k-points, 9 steps): 71 s on 4 vCPUs (Intel Xeon)"}, {"method": "r²SCAN", "program": "VASP 6.6.1", "values": {"formation energy": -1.143, "cohesive energy": 3.07}, "minus_measured": {"formation energy": -0.02, "cohesive energy": 0.07}, "volume_above_measured_percent": 5.0}, {"method": "r²SCAN", "program": "ABINIT 10.8.3", "values": {"formation energy": -1.141}, "minus_measured": {"formation energy": -0.018}, "volume_above_measured_percent": 4.5}, {"method": "r²SCAN+D3", "program": "our DFT code", "values": {"formation energy": -1.203}, "minus_measured": {"formation energy": -0.08}, "volume_above_measured_percent": 0.5, "vCPU_hours": 0.26, "longest_run": "Our DFT code, r²SCAN+D3 relaxation (12 atoms, 36 k-points, 10 steps): 80 s on 4 vCPUs (Intel Xeon)"}, {"method": "r²SCAN+D4", "program": "our DFT code", "values": {"formation energy": -1.203}, "minus_measured": {"formation energy": -0.08}, "volume_above_measured_percent": 1.5, "vCPU_hours": 0.32, "longest_run": "Our DFT code, r²SCAN+D4 relaxation (12 atoms, 36 k-points, 10 steps): 77 s on 4 vCPUs (Intel Xeon)"}, {"method": "r²SCAN+rVV10", "program": "our DFT code", "values": {"formation energy": -1.218, "cohesive energy": 3.25}, "minus_measured": {"formation energy": -0.095, "cohesive energy": 0.25}, "volume_above_measured_percent": -1.1, "vCPU_hours": 0.35, "longest_run": "Our DFT code, r²SCAN+rVV10 single point (12 atoms, 36 k-points, spin-polarised): 48 s on 4 vCPUs (Intel Xeon)"}, {"method": "SCAN", "program": "VASP 6.6.1", "values": {"formation energy": -1.134}, "minus_measured": {"formation energy": -0.011}, "volume_above_measured_percent": 2.3}, {"method": "r²SCAN+rVV10, corrected for spin–orbit coupling", "program": "our DFT code", "structure_from": "r²SCAN+rVV10", "spin_orbit_shift_from": {"formation energy": "r²SCAN+rVV10+SOC in our DFT code", "cohesive energy": "r²SCAN+rVV10+SOC in our DFT code"}, "values": {"formation energy": -1.208}, "minus_measured": {"formation energy": -0.085}, "vCPU_hours": 0.22, "longest_run": "Our DFT code, r²SCAN+rVV10+SOC single point with band energies (12 atoms, 24 k-points, bands at 15 k-points): 50 s on 16 vCPUs (Intel Xeon)"}, {"method": "r²SCAN, corrected for spin–orbit coupling", "program": "our DFT code", "structure_from": "r²SCAN", "spin_orbit_shift_from": {"formation energy": "r²SCAN+SOC in our DFT code", "cohesive energy": "r²SCAN+SOC in our DFT code"}, "values": {"formation energy": -1.132}, "minus_measured": {"formation energy": -0.009}, "vCPU_hours": 0.19, "longest_run": "Our DFT code, r²SCAN+SOC single point with band energies (12 atoms, 24 k-points, bands at 13 k-points): 43 s on 16 vCPUs (Intel Xeon)"}], "hybrid functionals": [{"method": "B3LYP", "program": "our DFT code", "caution": "Some of these results are doubtful; see the notes after them.", "values": {"formation energy": -1.08}, "minus_measured": {"formation energy": 0.043}, "volume_above_measured_percent": 33.5, "vCPU_hours": 2.4, "longest_run": "Our DFT code, B3LYP relaxation (12 atoms, 8 k-points, 14 steps): 5.8 min on 16 vCPUs (Intel Xeon)"}, {"method": "HSE06", "program": "our DFT code", "values": {"formation energy": -1.029}, "minus_measured": {"formation energy": 0.094}, "volume_above_measured_percent": 13.9, "vCPU_hours": 3.6, "longest_run": "Our DFT code, HSE06 relaxation (12 atoms, 8 k-points, 9 steps): 8.8 min on 16 vCPUs (AMD EPYC)"}, {"method": "HSE06", "program": "VASP 6.6.1", "values": {"formation energy": -1.02}, "minus_measured": {"formation energy": 0.103}, "volume_above_measured_percent": 12.0}, {"method": "HSE06+D3", "program": "our DFT code", "values": {"formation energy": -1.148}, "minus_measured": {"formation energy": -0.025}, "volume_above_measured_percent": -3.1, "vCPU_hours": 1.0, "longest_run": "Our DFT code, HSE06+D3 relaxation (12 atoms, 12 k-points, 6 steps): 1.9 min on 16 vCPUs (AMD EPYC)"}, {"method": "HSEsol", "program": "our DFT code", "values": {"formation energy": -1.043}, "minus_measured": {"formation energy": 0.08}, "volume_above_measured_percent": -0.1, "vCPU_hours": 2.6, "longest_run": "Our DFT code, HSEsol relaxation (12 atoms, 8 k-points, 8 steps): 7.6 min on 16 vCPUs (AMD EPYC)"}, {"method": "PBE0", "program": "our DFT code", "values": {"formation energy": -1.033}, "minus_measured": {"formation energy": 0.09}, "volume_above_measured_percent": 13.1, "vCPU_hours": 2.5, "longest_run": "Our DFT code, PBE0 relaxation (12 atoms, 8 k-points, 12 steps): 6.6 min on 16 vCPUs (Intel Xeon)"}, {"method": "r²SCAN0", "program": "our DFT code", "values": {"formation energy": -1.107}, "minus_measured": {"formation energy": 0.016}, "volume_above_measured_percent": 6.3, "vCPU_hours": 1.5, "longest_run": "Our DFT code, r²SCAN0 relaxation (12 atoms, 8 k-points, 8 steps): 3.4 min on 16 vCPUs (Intel Xeon)"}, {"method": "r²SCANh", "program": "our DFT code", "values": {"formation energy": -1.128}, "minus_measured": {"formation energy": -0.005}, "volume_above_measured_percent": 6.0, "vCPU_hours": 0.93, "longest_run": "Our DFT code, r²SCANh relaxation (12 atoms, 8 k-points, 6 steps): 80 s on 16 vCPUs (AMD EPYC)"}, {"method": "HSE06, corrected for spin–orbit coupling", "program": "our DFT code", "structure_from": "HSE06", "spin_orbit_shift_from": {"formation energy": "r²SCAN+SOC in our DFT code"}, "values": {"formation energy": -1.019}, "minus_measured": {"formation energy": 0.104}, "vCPU_hours": 2.8, "longest_run": "Our DFT code, HSE06+SOC single point with band energies (12 atoms, 12 k-points, bands at 3 k-points): 10 min on 16 vCPUs (Intel Xeon)"}], "the RPA": [{"method": "RPA", "program": "VASP 6.6.1", "structure_from": "r²SCAN+rVV10", "qualified_as": {"formation energy": "from white Sn"}, "uncertainty_of_the_calculation": {"formation energy": 0.03, "cohesive energy": 0.05}, "notes": ["The RPA's orbitals, r²SCAN's and not PBEsol's, were chosen here partly because they matched measured energies and volumes slightly better, in tests that may have included this crystal."], "values": {"formation energy": -1.13, "cohesive energy": 3.0}, "minus_measured": {"formation energy": -0.01, "cohesive energy": 0.0}}], "quantum Monte Carlo and coupled clusters": [{"method": "AFQMC", "program": "Our DFT code; VASP 6.6.1", "structure_from": "r²SCAN+rVV10", "uncertainty_of_the_calculation": {"cohesive energy": 0.08}, "notes": ["Our DFT code calculated the energy by auxiliary-field quantum Monte Carlo (AFQMC) for the structure that r²SCAN+rVV10 relaxed, in a supercell of 24 atoms at one k-point, with a basis made from PBEsol's orbitals. VASP carried it to the infinite crystal by the random-phase approximation (RPA) on Hartree–Fock orbitals."], "values": {"cohesive energy": 3.26}, "minus_measured": {"cohesive energy": 0.26}}, {"method": "diffusion Monte Carlo", "program": "QMCPACK 4.4.0; Quantum ESPRESSO 7.5", "structure_from": "r²SCAN+rVV10", "uncertainty_of_the_calculation": {"cohesive energy": 0.08}, "notes": ["In our tests, compounds of Ga, Ge, In, Sn, Pb and Bi, whose pseudopotentials have the outer d shell in the core, were bound from 0.5 eV too strongly to 1.2 too weakly for each such atom, so the cohesive energy of SnCl₂ may be off by up to 0.40 eV per atom, beyond its error.", "Spin–orbit coupling, which is left out, lowers the free atoms by about 0.13 eV per atom, by measured or calculated levels, so the cohesive energy of SnCl₂ is too high by up to about that much, here and in a functional alike."], "values": {"cohesive energy": 3.11}, "minus_measured": {"cohesive energy": 0.11}}]}, "without_a_value": [{"methods": ["AM05 in VASP"], "why": "It ran, and gave no value of this that we count. Its report says: Elemental Cl couldn't be calculated in AM05, so there is no formation energy."}, {"methods": ["revTPSS in VASP"], "why": "Our set-up doesn't run it."}, {"methods": ["r²SCAN-L in VASP"], "why": "Our set-up doesn't run it."}, {"methods": ["OFR2 in VASP"], "why": "Our set-up doesn't run it."}], "notes_on_the_results": {"notes_on_several_methods": [{"methods": ["BLYP", "revPBE", "RPBE", "B3LYP"], "note": "Its relaxation moved far from the starting structure, so its bonding may differ from the real crystal's."}, {"methods": ["BLYP", "revPBE", "RPBE", "B3LYP"], "note": "Its layers, chains or molecules are all but unbound in this functional, so its volume probably depends on where the relaxation stopped."}]}}